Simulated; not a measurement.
{"formula": "BN", "space_group": "F-43m", "property": "cell", "units": {"volume": "Å³ per atom", "a": "Å"}, "notes": ["The measured volume is a single paper's, mostly at room temperature, and other papers' can differ from it by 1 or 2%.", "A calculated cell leaves out zero-point and thermal expansion, unless its method names them.", "The starting structure is a measured one from the Crystallography Open Database, with 2 atoms in the primitive cell.", "A method without structure_from relaxed the crystal itself. Its time sums all of its runs on this crystal, with any search of magnetic orders. A method with structure_from starts from that ground state, whose runs its time leaves out, and so does one with relaxed_again_from, which then relaxes the crystal by its own method. Runs on elements and free atoms, which many crystals share, are mostly left out too. Machines differ, so like runs' times can differ severalfold. K-points are counted before symmetry."], "measured": [{"quantity": "volume", "value": 5.91, "conditions": "at an unlisted temperature", "source": "Wyckoff, Crystal Structures, volume 1, 1963; COD 9008834"}, {"quantity": "a", "value": 3.615, "conditions": "at an unlisted temperature", "source": "Wyckoff, Crystal Structures, volume 1, 1963; COD 9008834"}], "calculated": {"the local density approximation": [{"method": "LDA", "program": "our DFT code", "values": {"volume": 5.74, "a": 3.581}, "minus_measured": {"volume": -0.17, "a": -0.034}, "volume_above_measured_percent": -2.8, "vCPU_hours": 0.014, "longest_run": "Our DFT code, LDA relaxation (2 atoms, 9×9×9 k-mesh, 5 steps): 5 s on 4 vCPUs (Intel Xeon)"}], "GGAs": [{"method": "AM05", "program": "VASP 6.6.1", "values": {"volume": 5.85, "a": 3.605}, "minus_measured": {"volume": -0.06, "a": -0.01}, "volume_above_measured_percent": -0.9}, {"method": "BLYP", "program": "our DFT code", "values": {"volume": 6.06, "a": 3.647}, "minus_measured": {"volume": 0.15, "a": 0.032}, "volume_above_measured_percent": 2.7, "vCPU_hours": 0.01, "longest_run": "Our DFT code, BLYP single point with band energies (2 atoms, 9×9×9 k-mesh, bands at 145 k-points): 3 s on 4 vCPUs (Intel Xeon)"}, {"method": "PBE", "program": "our DFT code", "values": {"volume": 5.95, "a": 3.625}, "minus_measured": {"volume": 0.04, "a": 0.01}, "volume_above_measured_percent": 0.8, "vCPU_hours": 0.0067, "longest_run": "Our DFT code, PBE relaxation (2 atoms, 9×9×9 k-mesh, 5 steps): 2 s on 4 vCPUs (Intel Xeon)"}, {"method": "PBEsol", "program": "our DFT code", "values": {"volume": 5.86, "a": 3.606}, "minus_measured": {"volume": -0.05, "a": -0.009}, "volume_above_measured_percent": -0.8, "vCPU_hours": 0.012, "longest_run": "Our DFT code, PBEsol single point (2 atoms, 9×9×9 k-mesh, spin-polarised): 3 s on 4 vCPUs (Intel Xeon)"}, {"method": "revPBE", "program": "our DFT code", "values": {"volume": 6.02, "a": 3.639}, "minus_measured": {"volume": 0.11, "a": 0.024}, "volume_above_measured_percent": 2.0, "vCPU_hours": 0.018, "longest_run": "Our DFT code, revPBE relaxation (2 atoms, 9×9×9 k-mesh, 5 steps): 8 s on 4 vCPUs (Intel Xeon)"}, {"method": "RPBE", "program": "our DFT code", "values": {"volume": 6.05, "a": 3.644}, "minus_measured": {"volume": 0.14, "a": 0.029}, "volume_above_measured_percent": 2.4, "vCPU_hours": 0.016, "longest_run": "Our DFT code, RPBE relaxation (2 atoms, 9×9×9 k-mesh, 5 steps): 7 s on 4 vCPUs (Intel Xeon)"}, {"method": "PBEsol, at 300 K with vibrations, on the crystal relaxed again in that", "program": "Our DFT code; the learned potential PET-OMAD; the learned potential PET-MAD; the learned potential PET-OMat", "relaxed_again_from": "r²SCAN", "calculation": "quasi-harmonic phonons", "notes": ["Learned potentials only chose its wavevectors and screened its stability."], "values": {"volume": 5.93}, "details": {"volume": "and 5.86 without them"}, "minus_measured": {"volume": 0.02}, "vCPU_hours": 0.23, "longest_run": "Our DFT code, PBEsol single point (8 atoms, 216 k-points): 9 s on 4 vCPUs (Intel Xeon)"}], "GGAs with dispersion forces": [{"method": "BEEF-vdW", "program": "VASP 6.6.1", "values": {"volume": 5.96, "a": 3.627}, "minus_measured": {"volume": 0.05, "a": 0.012}, "volume_above_measured_percent": 1.0}, {"method": "optB86b-vdW", "program": "VASP 6.6.1", "values": {"volume": 5.94, "a": 3.622}, "minus_measured": {"volume": 0.03, "a": 0.007}, "volume_above_measured_percent": 0.6}, {"method": "optB88-vdW", "program": "VASP 6.6.1", "values": {"volume": 5.96, "a": 3.626}, "minus_measured": {"volume": 0.05, "a": 0.011}, "volume_above_measured_percent": 0.9}, {"method": "PBE+D3", "program": "our DFT code", "values": {"volume": 5.86, "a": 3.607}, "minus_measured": {"volume": -0.05, "a": -0.008}, "volume_above_measured_percent": -0.7, "vCPU_hours": 0.0078, "longest_run": "Our DFT code, PBE+D3 relaxation (2 atoms, 9×9×9 k-mesh, 4 steps): 2 s on 4 vCPUs (Intel Xeon)"}, {"method": "rev-vdW-DF2", "program": "VASP 6.6.1", "values": {"volume": 5.93, "a": 3.619}, "minus_measured": {"volume": 0.02, "a": 0.004}, "volume_above_measured_percent": 0.3}, {"method": "revPBE+D3", "program": "our DFT code", "values": {"volume": 5.84, "a": 3.602}, "minus_measured": {"volume": -0.07, "a": -0.013}, "volume_above_measured_percent": -1.1, "vCPU_hours": 0.017, "longest_run": "Our DFT code, revPBE+D3 relaxation (2 atoms, 9×9×9 k-mesh, 4 steps): 5 s on 4 vCPUs (Intel Xeon)"}, {"method": "rVV10", "program": "VASP 6.6.1", "values": {"volume": 6.02, "a": 3.639}, "minus_measured": {"volume": 0.11, "a": 0.024}, "volume_above_measured_percent": 2.0}, {"method": "vdW-DF-cx", "program": "VASP 6.6.1", "values": {"volume": 5.93, "a": 3.62}, "minus_measured": {"volume": 0.02, "a": 0.005}, "volume_above_measured_percent": 0.4}, {"method": "vdW-DF2", "program": "VASP 6.6.1", "values": {"volume": 6.12, "a": 3.658}, "minus_measured": {"volume": 0.21, "a": 0.043}, "volume_above_measured_percent": 3.6}, {"method": "vdW-DF3-opt2", "program": "VASP 6.6.1", "values": {"volume": 5.91, "a": 3.616}, "minus_measured": {"volume": 0.0, "a": 0.001}, "volume_above_measured_percent": 0.1}], "meta-GGAs": [{"method": "LAK", "program": "VASP 6.6.1", "values": {"volume": 5.96, "a": 3.625}, "minus_measured": {"volume": 0.05, "a": 0.01}, "volume_above_measured_percent": 0.9}, {"method": "MS2", "program": "VASP 6.6.1", "values": {"volume": 5.84, "a": 3.602}, "minus_measured": {"volume": -0.07, "a": -0.013}, "volume_above_measured_percent": -1.1}, {"method": "revTPSS", "program": "VASP 6.6.1", "values": {"volume": 5.91, "a": 3.615}, "minus_measured": {"volume": 0.0, "a": 0.0}, "volume_above_measured_percent": 0.0}, {"method": "r²SCAN", "program": "our DFT code", "values": {"volume": 5.88, "a": 3.61}, "minus_measured": {"volume": -0.03, "a": -0.005}, "volume_above_measured_percent": -0.4, "vCPU_hours": 0.011, "longest_run": "Our DFT code, r²SCAN single point (2 atoms, 9×9×9 k-mesh, spin-polarised): 3 s on 4 vCPUs (Intel Xeon)"}, {"method": "r²SCAN", "program": "VASP 6.6.1", "values": {"volume": 5.88, "a": 3.61}, "minus_measured": {"volume": -0.03, "a": -0.005}, "volume_above_measured_percent": -0.4}, {"method": "r²SCAN+D3", "program": "our DFT code", "values": {"volume": 5.84, "a": 3.601}, "minus_measured": {"volume": -0.07, "a": -0.014}, "volume_above_measured_percent": -1.1, "vCPU_hours": 0.02, "longest_run": "Our DFT code, r²SCAN+D3 single point (2 atoms, 9×9×9 k-mesh, spin-polarised): 6 s on 4 vCPUs (Intel Xeon)"}, {"method": "r²SCAN+D4", "program": "our DFT code", "values": {"volume": 5.85, "a": 3.603}, "minus_measured": {"volume": -0.06, "a": -0.012}, "volume_above_measured_percent": -1.0, "vCPU_hours": 0.016, "longest_run": "Our DFT code, r²SCAN+D4 relaxation (2 atoms, 9×9×9 k-mesh, 4 steps): 5 s on 4 vCPUs (Intel Xeon)"}, {"method": "r²SCAN+rVV10", "program": "our DFT code", "values": {"volume": 5.87, "a": 3.607}, "minus_measured": {"volume": -0.04, "a": -0.008}, "volume_above_measured_percent": -0.7, "vCPU_hours": 0.02, "longest_run": "Our DFT code, r²SCAN+rVV10 single point (2 atoms, 9×9×9 k-mesh, spin-polarised): 9 s on 4 vCPUs (Intel Xeon)"}, {"method": "r²SCAN-L", "program": "VASP 6.6.1", "values": {"volume": 5.92, "a": 3.619}, "minus_measured": {"volume": 0.01, "a": 0.004}, "volume_above_measured_percent": 0.3}, {"method": "SCAN", "program": "VASP 6.6.1", "values": {"volume": 5.86, "a": 3.605}, "minus_measured": {"volume": -0.05, "a": -0.01}, "volume_above_measured_percent": -0.8}, {"method": "r²SCAN, at 300 K with vibrations", "program": "Our DFT code; the learned potential PET-OMAD; the learned potential PET-MAD; the learned potential PET-OMat", "structure_from": "r²SCAN", "calculation": "quasi-harmonic phonons", "notes": ["Learned potentials only chose its wavevectors and screened its stability."], "values": {"volume": 5.95}, "details": {"volume": "and 5.88 without them"}, "minus_measured": {"volume": 0.04}, "vCPU_hours": 0.41, "longest_run": "Our DFT code, r²SCAN single point (8 atoms, 216 k-points): 20 s on 4 vCPUs (Intel Xeon)"}], "hybrid functionals": [{"method": "B3LYP", "program": "our DFT code", "values": {"volume": 5.91, "a": 3.617}, "minus_measured": {"volume": 0.0, "a": 0.002}, "volume_above_measured_percent": 0.2, "vCPU_hours": 0.064, "longest_run": "Our DFT code, B3LYP relaxation (2 atoms, 6×6×6 k-mesh, 4 steps): 9 s on 16 vCPUs (Intel Xeon)"}, {"method": "HSE06", "program": "our DFT code", "values": {"volume": 5.81, "a": 3.596}, "minus_measured": {"volume": -0.1, "a": -0.019}, "volume_above_measured_percent": -1.5, "vCPU_hours": 0.037, "longest_run": "Our DFT code, r²SCAN single point (2 atoms, 9×9×9 k-mesh, spin-polarised): 3 s on 4 vCPUs (Intel Xeon)"}, {"method": "HSE06+D3", "program": "our DFT code", "values": {"volume": 5.74, "a": 3.58}, "minus_measured": {"volume": -0.17, "a": -0.035}, "volume_above_measured_percent": -2.8, "vCPU_hours": 0.056, "longest_run": "Our DFT code, r²SCAN+rVV10 single point (2 atoms, 9×9×9 k-mesh, spin-polarised): 9 s on 4 vCPUs (Intel Xeon)"}, {"method": "HSEsol", "program": "our DFT code", "values": {"volume": 5.76, "a": 3.584}, "minus_measured": {"volume": -0.15, "a": -0.031}, "volume_above_measured_percent": -2.5, "vCPU_hours": 0.091, "longest_run": "Our DFT code, HSEsol relaxation (2 atoms, 6×6×6 k-mesh, 4 steps): 15 s on 16 vCPUs (Intel Xeon)"}, {"method": "PBE0", "program": "our DFT code", "values": {"volume": 5.82, "a": 3.597}, "minus_measured": {"volume": -0.09, "a": -0.018}, "volume_above_measured_percent": -1.5, "vCPU_hours": 0.081, "longest_run": "Our DFT code, PBE0 relaxation (2 atoms, 6×6×6 k-mesh, 4 steps): 10 s on 16 vCPUs (Intel Xeon)"}, {"method": "r²SCAN0", "program": "our DFT code", "values": {"volume": 5.78, "a": 3.59}, "minus_measured": {"volume": -0.13, "a": -0.025}, "volume_above_measured_percent": -2.1, "vCPU_hours": 0.13, "longest_run": "Our DFT code, r²SCAN0 relaxation (2 atoms, 6×6×6 k-mesh, 4 steps): 22 s on 16 vCPUs (Intel Xeon)"}, {"method": "r²SCANh", "program": "our DFT code", "values": {"volume": 5.84, "a": 3.602}, "minus_measured": {"volume": -0.07, "a": -0.013}, "volume_above_measured_percent": -1.1, "vCPU_hours": 0.084, "longest_run": "Our DFT code, r²SCANh relaxation (2 atoms, 6×6×6 k-mesh, 4 steps): 14 s on 16 vCPUs (Intel Xeon)"}], "quantum Monte Carlo and coupled clusters": [{"method": "AFQMC", "program": "Our DFT code; VASP 6.6.1", "structure_from": "r²SCAN", "calculation": "AFQMC on the volume", "qualified_as": {"volume": "in a supercell of 8 atoms, carried to the infinite crystal by the RPA"}, "uncertainty_of_the_calculation": {"volume": 0.06}, "notes": ["Our DFT code calculated the energy by auxiliary-field quantum Monte Carlo (AFQMC) at 5.32, 5.88 and 6.50 Å³ per atom, in a supercell of 8 atoms at one k-point, with a basis made from PBEsol's orbitals. VASP carried it to the infinite crystal by the random-phase approximation (RPA) on Hartree–Fock orbitals."], "values": {"volume": 5.86}, "minus_measured": {"volume": -0.05}}]}, "without_a_value": [{"methods": ["OFR2 in VASP"], "why": "Our set-up doesn't run it."}]}